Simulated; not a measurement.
{"formula": "AlTi4N3", "space_group": "P6_3/mmc", "property": "heat capacity and entropy", "units": {"heat capacity": "J/(K·mol of atoms)"}, "notes": ["A measured heat capacity is at constant pressure, and so tends to lie above one at constant volume. It also includes any share of the spins and of the conduction electrons.", "The starting structure is a measured one from the Crystallography Open Database, with 16 atoms in the primitive cell.", "A method without structure_from relaxed the crystal itself. Its time sums all of its runs on this crystal, with any search of magnetic orders. A method with structure_from starts from that ground state, whose runs its time leaves out, and so does one with relaxed_again_from, which then relaxes the crystal by its own method. Runs on elements and free atoms, which many crystals share, are mostly left out too. Machines differ, so like runs' times can differ severalfold. K-points are counted before symmetry."], "measured": [{"quantity": "heat capacity", "value": 18.75, "conditions": "in a slightly nitrogen-deficient crystal, at room temperature", "source": "Barsoum et al., Journal of Applied Physics, 2000"}], "calculated": {"learned potentials": [{"method": "PET-MAD, harmonic, at constant volume, on a structure that the potential relaxed and DFT didn't, at 298 K", "program": "the learned potential PET-MAD", "relaxed_again_from": "r²SCAN", "calculation": "harmonic phonons in a learned potential", "values": {"heat capacity": 19.0}, "minus_measured": {"heat capacity": 0.2}, "vCPU_hours": 0.12, "longest_run": "phonopy, phonon spectrum and thermal properties from given force constants (16 atoms): 2 s on 4 vCPUs (AMD EPYC)"}, {"method": "PET-MAD, quasi-harmonic to first order, at constant pressure, on a structure that the potential relaxed and DFT didn't, at 300 K", "program": "the learned potential PET-MAD", "relaxed_again_from": "r²SCAN", "calculation": "quasi-harmonic phonons in a learned potential", "values": {"heat capacity": 19.3}, "minus_measured": {"heat capacity": 0.6}, "vCPU_hours": 0.43, "longest_run": "The learned potential PET-MAD, relaxation, and quasi-harmonic phonons in supercells (16-atom unit cell): 6.1 min on 4 vCPUs (Intel Xeon)"}, {"method": "PET-OMAD, harmonic, at constant volume, on a structure that the potential relaxed and DFT didn't, at 298 K", "program": "the learned potential PET-OMAD", "relaxed_again_from": "r²SCAN", "calculation": "harmonic phonons in a learned potential", "values": {"heat capacity": 18.8}, "minus_measured": {"heat capacity": 0.1}, "vCPU_hours": 0.088, "longest_run": "phonopy, phonon spectrum and thermal properties from given force constants (16 atoms): 2 s on 4 vCPUs (AMD EPYC)"}, {"method": "PET-OMAD, quasi-harmonic to first order, at constant pressure, on a structure that the potential relaxed and DFT didn't, at 300 K", "program": "the learned potential PET-OMAD", "relaxed_again_from": "r²SCAN", "calculation": "quasi-harmonic phonons in a learned potential", "values": {"heat capacity": 19.1}, "minus_measured": {"heat capacity": 0.4}, "vCPU_hours": 0.31, "longest_run": "The learned potential PET-OMAD, relaxation, and quasi-harmonic phonons in supercells (16-atom unit cell): 4.5 min on 4 vCPUs (Intel Xeon)"}, {"method": "PET-OMat, harmonic, at constant volume, on a structure that the potential relaxed and DFT didn't, at 298 K", "program": "the learned potential PET-OMat", "relaxed_again_from": "r²SCAN", "calculation": "harmonic phonons in a learned potential", "values": {"heat capacity": 19.3}, "minus_measured": {"heat capacity": 0.6}, "vCPU_hours": 0.09, "longest_run": "phonopy, phonon spectrum and thermal properties from given force constants (16 atoms): 2 s on 4 vCPUs (AMD EPYC)"}, {"method": "PET-OMat, quasi-harmonic to first order, at constant pressure, on a structure that the potential relaxed and DFT didn't, at 300 K", "program": "the learned potential PET-OMat", "relaxed_again_from": "r²SCAN", "calculation": "quasi-harmonic phonons in a learned potential", "values": {"heat capacity": 19.7}, "minus_measured": {"heat capacity": 0.9}, "vCPU_hours": 0.31, "longest_run": "The learned potential PET-OMat, relaxation, and quasi-harmonic phonons in supercells (16-atom unit cell): 4.4 min on 4 vCPUs (Intel Xeon)"}], "GGAs": [{"method": "PBEsol, harmonic, at constant volume, at 298 K, on the crystal relaxed again in that", "program": "dft", "relaxed_again_from": "r²SCAN", "calculation": "harmonic phonons", "values": {"heat capacity": 18.4}, "minus_measured": {"heat capacity": -0.4}, "vCPU_hours": 125, "longest_run": "PBEsol single point (32 atoms, 1,536 k-points): 38 min on 16 vCPUs (Intel Xeon)"}, {"method": "PBEsol, quasi-harmonic to first order, at constant pressure, with the electrons' part, if any, at 300 K, on the crystal relaxed again in that", "program": "The DFT code; the learned potential PET-OMAD; the learned potential PET-MAD; the learned potential PET-OMat", "relaxed_again_from": "r²SCAN", "calculation": "quasi-harmonic phonons", "notes": ["Learned potentials only chose its wavevectors and screened its stability."], "values": {"heat capacity": 19.0}, "minus_measured": {"heat capacity": 0.2}, "vCPU_hours": 2.3, "longest_run": "PBEsol relaxation (16 atoms, 294 k-points, 6 steps): 38 s on 4 vCPUs (AMD EPYC)"}], "meta-GGAs": [{"method": "r²SCAN, harmonic, at constant volume, at 298 K", "program": "dft", "structure_from": "r²SCAN", "calculation": "harmonic phonons", "values": {"heat capacity": 18.6}, "minus_measured": {"heat capacity": -0.1}, "vCPU_hours": 375, "longest_run": "r²SCAN single point (32 atoms, 1,536 k-points): 2.2 h on 16 vCPUs (Intel Xeon)"}, {"method": "r²SCAN, quasi-harmonic to first order, at constant pressure, with the electrons' part, if any, at 300 K", "program": "The DFT code; the learned potential PET-OMAD; the learned potential PET-MAD; the learned potential PET-OMat", "structure_from": "r²SCAN", "calculation": "quasi-harmonic phonons", "notes": ["Learned potentials only chose its wavevectors and screened its stability."], "values": {"heat capacity": 19.1}, "minus_measured": {"heat capacity": 0.4}, "vCPU_hours": 4.5, "longest_run": "r²SCAN single point (32 atoms, 121 k-points): 64 s on 16 vCPUs (Intel Xeon)"}]}}